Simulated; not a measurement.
{"formula": "RbMnF3", "space_group": "Pm-3m", "property": "magnetic order and moments", "units": {}, "notes": ["A real order can be non-collinear, or repeat over a longer distance than any of the few arrangements that are calculated.", "A calculated order is given here only by its sort, so an antiferromagnetic one may have another pattern than the measured one.", "The starting structure is a calculated one from the Materials Project, with 5 atoms in the primitive cell.", "The ground states with a U are in r²SCAN+U (U = 1.7 eV on Mn) and PBE+U (U = 3.9 eV on Mn).", "Each ground state has the lowest of a few collinear magnetic orders, which needn't be the real crystal's.", "A method without structure_from relaxed the crystal itself. Its time sums all of its runs on this crystal, with any search of magnetic orders. A method with structure_from starts from that ground state, whose runs its time leaves out, and so does one with relaxed_again_from, which then relaxes the crystal by its own method. Runs on elements and free atoms, which many crystals share, are mostly left out too. Machines differ, so like runs' times can differ severalfold. K-points are counted before symmetry."], "measured": [{"quantity": "magnetic order", "value": "antiferromagnetic", "conditions": "in a G-type pattern, at low temperature", "source": "quoted by Windsor and Stevenson, Proceedings of the Physical Society, 1966"}], "calculated": {"the local density approximation": [{"method": "LDA, among collinear orders", "program": "dft", "values": {"magnetic order": "antiferromagnetic"}, "vCPU_hours": 0.099, "longest_run": "LDA relaxation (10 atoms, 4×4×4 k-mesh, spin-polarised, 4 steps): 14 s on 4 vCPUs (Intel Xeon)"}], "GGAs": [{"method": "BLYP, among collinear orders", "program": "dft", "values": {"magnetic order": "antiferromagnetic"}, "vCPU_hours": 0.064, "longest_run": "BLYP single point (10 atoms, 54 k-points, spin-polarised, light settings): 8 s on 4 vCPUs (Intel Xeon)"}, {"method": "PBE, among collinear orders", "program": "dft", "values": {"magnetic order": "antiferromagnetic"}, "vCPU_hours": 0.066, "longest_run": "PBE single point with band energies (10 atoms, 6×6×6 k-mesh, bands at 32 k-points, spin-polarised): 21 s on 4 vCPUs (Intel Xeon)"}, {"method": "PBEsol, among collinear orders", "program": "dft", "values": {"magnetic order": "antiferromagnetic"}, "vCPU_hours": 0.056, "longest_run": "PBEsol single point with band energies (10 atoms, 7×7×7 k-mesh, bands at 33 k-points, spin-polarised): 9 s on 4 vCPUs (AMD EPYC)"}, {"method": "revPBE, among collinear orders", "program": "dft", "values": {"magnetic order": "antiferromagnetic"}, "vCPU_hours": 0.052, "longest_run": "revPBE single point with band energies (10 atoms, 6×6×6 k-mesh, bands at 12 k-points, spin-polarised): 12 s on 4 vCPUs (Intel Xeon)"}, {"method": "RPBE, among collinear orders", "program": "dft", "values": {"magnetic order": "antiferromagnetic"}, "vCPU_hours": 0.066, "longest_run": "RPBE single point with band energies (10 atoms, 6×6×6 k-mesh, bands at 32 k-points, spin-polarised): 16 s on 4 vCPUs (Intel Xeon)"}], "GGAs with dispersion forces": [{"method": "PBE+D3, among collinear orders", "program": "dft", "values": {"magnetic order": "antiferromagnetic"}, "vCPU_hours": 0.048, "longest_run": "PBE+D3 single point with band energies (10 atoms, 6×6×6 k-mesh, bands at 32 k-points, spin-polarised): 9 s on 4 vCPUs (AMD EPYC)"}, {"method": "revPBE+D3, among collinear orders", "program": "dft", "values": {"magnetic order": "antiferromagnetic"}, "vCPU_hours": 0.051, "longest_run": "revPBE+D3 single point with band energies (10 atoms, 6×6×6 k-mesh, bands at 32 k-points, spin-polarised): 9 s on 4 vCPUs (AMD EPYC)"}], "meta-GGAs": [{"method": "r²SCAN+D3, among collinear orders", "program": "dft", "values": {"magnetic order": "antiferromagnetic"}, "vCPU_hours": 0.088, "longest_run": "r²SCAN+D3 single point (10 atoms, 7×7×7 k-mesh, spin-polarised): 23 s on 4 vCPUs (Intel Xeon)"}, {"method": "r²SCAN+D4, among collinear orders", "program": "dft", "values": {"magnetic order": "antiferromagnetic"}, "vCPU_hours": 0.08, "longest_run": "r²SCAN+D4 single point with band energies (10 atoms, 7×7×7 k-mesh, bands at 33 k-points, spin-polarised): 14 s on 4 vCPUs (AMD EPYC)"}, {"method": "r²SCAN+rVV10, among collinear orders", "program": "dft", "values": {"magnetic order": "antiferromagnetic"}, "vCPU_hours": 0.14, "longest_run": "r²SCAN+rVV10 single point (10 atoms, 7×7×7 k-mesh, spin-polarised): 20 s on 4 vCPUs (Intel Xeon)"}, {"method": "r²SCAN, among collinear orders", "program": "dft", "values": {"magnetic order": "antiferromagnetic"}, "vCPU_hours": 0.11, "longest_run": "r²SCAN single point with band energies (10 atoms, 7×7×7 k-mesh, bands at 33 k-points, spin-polarised): 25 s on 4 vCPUs (Intel Xeon)"}], "functionals with a Hubbard U": [{"method": "PBE+U, among collinear orders", "program": "dft", "values": {"magnetic order": "antiferromagnetic"}, "vCPU_hours": 0.07, "longest_run": "PBE+U single point (10 atoms, 6×6×6 k-mesh, spin-polarised): 13 s on 4 vCPUs (Intel Xeon)"}, {"method": "r²SCAN+U, among collinear orders", "program": "dft", "values": {"magnetic order": "antiferromagnetic"}, "vCPU_hours": 0.099, "longest_run": "r²SCAN+U single point (10 atoms, 6×6×6 k-mesh, spin-polarised): 14 s on 4 vCPUs (Intel Xeon)"}], "hybrid functionals": [{"method": "B3LYP, among a few collinear orders from r²SCAN's search", "program": "dft", "values": {"magnetic order": "antiferromagnetic"}, "vCPU_hours": 0.73, "longest_run": "B3LYP relaxation (10 atoms, 3×3×3 k-mesh, spin-polarised, 4 steps): 45 s on 16 vCPUs (AMD EPYC)"}, {"method": "HSE06+D3, among a few collinear orders from r²SCAN's search", "program": "dft", "values": {"magnetic order": "antiferromagnetic"}, "vCPU_hours": 0.78, "longest_run": "HSE06+D3 relaxation (10 atoms, 3×3×3 k-mesh, spin-polarised, 4 steps): 53 s on 16 vCPUs (AMD EPYC)"}, {"method": "HSE06, among a few collinear orders from r²SCAN's search", "program": "dft", "values": {"magnetic order": "antiferromagnetic"}, "vCPU_hours": 0.74, "longest_run": "HSE06 relaxation (10 atoms, 3×3×3 k-mesh, spin-polarised, 4 steps): 51 s on 16 vCPUs (Intel Xeon)"}, {"method": "HSEsol, among a few collinear orders from r²SCAN's search", "program": "dft", "values": {"magnetic order": "antiferromagnetic"}, "vCPU_hours": 0.79, "longest_run": "HSEsol relaxation (10 atoms, 3×3×3 k-mesh, spin-polarised, 4 steps): 39 s on 16 vCPUs (AMD EPYC)"}, {"method": "PBE0, among a few collinear orders from r²SCAN's search", "program": "dft", "values": {"magnetic order": "antiferromagnetic"}, "vCPU_hours": 0.72, "longest_run": "PBE0 relaxation (10 atoms, 3×3×3 k-mesh, spin-polarised, 4 steps): 57 s on 16 vCPUs (AMD EPYC)"}, {"method": "r²SCAN0, among a few collinear orders from r²SCAN's search", "program": "dft", "values": {"magnetic order": "antiferromagnetic"}, "vCPU_hours": 0.94, "longest_run": "r²SCAN0 single point (10 atoms, 3×3×3 k-mesh, spin-polarised): 56 s on 16 vCPUs (AMD EPYC)"}, {"method": "r²SCANh, among a few collinear orders from r²SCAN's search", "program": "dft", "values": {"magnetic order": "antiferromagnetic"}, "vCPU_hours": 0.61, "longest_run": "r²SCANh relaxation (10 atoms, 3×3×3 k-mesh, spin-polarised, 4 steps): 36 s on 16 vCPUs (AMD EPYC)"}]}}